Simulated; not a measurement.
{"formula": "CsNO3", "space_group": "P3_1", "property": "formation and cohesive energy", "units": {"formation energy": "eV per atom", "cohesive energy": "eV per atom"}, "notes": ["A measured enthalpy of formation is usually for about 298 K, and from the elements in their standard states. It includes zero-point motion and the heat that the compound and its elements take up from 0 K, which a calculated formation energy leaves out.", "The starting structure is a calculated one from the Materials Project, with 45 atoms in the primitive cell.", "A method without structure_from relaxed the crystal itself. Its time sums all of its runs on this crystal, with any search of magnetic orders. A method with structure_from starts from that ground state, whose runs its time leaves out, and so does one with relaxed_again_from, which then relaxes the crystal by its own method. Runs on elements and free atoms, which many crystals share, are mostly left out too. Machines differ, so like runs' times can differ severalfold. K-points are counted before symmetry."], "measured": [{"quantity": "enthalpy of formation", "value": -1.049, "conditions": "at 298 K, from a table of recommended values, taken here to be of the form with space group P3_1", "source": "assessed by Wagman et al., NBS Technical Note 270-8, 1981"}, {"quantity": "cohesive energy", "value": 3.74, "conditions": "as an enthalpy, which we made from the first enthalpy of formation above and the elements' measured enthalpies of atomisation at 298 K", "source": "for the elements, Cox et al., CODATA Key Values for Thermodynamics, 1989", "remark": "Vibrations, and the free atoms' spin–orbit coupling, usually put such a value below the cohesive energy that is calculated without them, most of all with light or with heavy elements."}], "calculated": {"learned potentials": [{"method": "MACE-MPA-0 (a learned potential that was trained on PBE), at its own relaxed structure and not DFT's", "program": "UPET 0.3.1; MACE 0.3.16; ASE 3.30", "values": {"formation energy": -0.948}, "minus_measured": {"formation energy": 0.101}, "vCPU_hours": 0.7, "longest_run": "The learned potentials MACE-MPA-0, PET-MAD, PET-OMat and PET-OMATPES, relaxation in each (18 atoms): 99 s on 4 vCPUs (AMD EPYC)", "time_is_shared_with": ["PET-MAD", "PET-OMATPES", "PET-OMat"]}, {"method": "PET-MAD (a learned potential that was trained on r²SCAN), at its own relaxed structure and not DFT's", "program": "UPET 0.3.1; MACE 0.3.16; ASE 3.30", "values": {"formation energy": -1.081}, "minus_measured": {"formation energy": -0.032}, "vCPU_hours": 0.7, "longest_run": "The learned potentials MACE-MPA-0, PET-MAD, PET-OMat and PET-OMATPES, relaxation in each (18 atoms): 99 s on 4 vCPUs (AMD EPYC)", "time_is_shared_with": ["PET-OMATPES", "PET-OMat", "MACE-MPA-0"]}, {"method": "PET-OMat (a learned potential that was trained on PBE), at its own relaxed structure and not DFT's", "program": "UPET 0.3.1; MACE 0.3.16; ASE 3.30", "values": {"formation energy": -1.008}, "minus_measured": {"formation energy": 0.041}, "vCPU_hours": 0.7, "longest_run": "The learned potentials MACE-MPA-0, PET-MAD, PET-OMat and PET-OMATPES, relaxation in each (18 atoms): 99 s on 4 vCPUs (AMD EPYC)", "time_is_shared_with": ["PET-MAD", "PET-OMATPES", "MACE-MPA-0"]}, {"method": "PET-OMATPES (a learned potential that was trained on r²SCAN), at its own relaxed structure and not DFT's", "program": "UPET 0.3.1; MACE 0.3.16; ASE 3.30", "values": {"formation energy": -1.026}, "minus_measured": {"formation energy": 0.023}, "vCPU_hours": 0.7, "longest_run": "The learned potentials MACE-MPA-0, PET-MAD, PET-OMat and PET-OMATPES, relaxation in each (18 atoms): 99 s on 4 vCPUs (AMD EPYC)", "time_is_shared_with": ["PET-MAD", "PET-OMat", "MACE-MPA-0"]}], "the local density approximation": [{"method": "LDA", "program": "our DFT code", "notes": ["Its PAW files were made for PBE, and in tests two programs' LDA formation energies typically differed by 0.01 eV per atom, and by 0.02 in oxides."], "values": {"formation energy": -1.361}, "minus_measured": {"formation energy": -0.312}, "vCPU_hours": 0.57, "longest_run": "Our DFT code, LDA single point (45 atoms, 12 k-points, spin-polarised): 54 s on 4 vCPUs (Intel Xeon)"}], "GGAs": [{"method": "BLYP", "program": "our DFT code", "values": {"formation energy": -0.927}, "minus_measured": {"formation energy": 0.122}, "vCPU_hours": 0.59, "longest_run": "Our DFT code, BLYP single point (45 atoms, 12 k-points, spin-polarised): 57 s on 4 vCPUs (Intel Xeon)"}, {"method": "PBE", "program": "VASP 6.6.1", "values": {"formation energy": -1.013}, "minus_measured": {"formation energy": 0.036}}, {"method": "PBE", "program": "our DFT code", "values": {"formation energy": -1.006}, "minus_measured": {"formation energy": 0.043}, "vCPU_hours": 0.52, "longest_run": "Our DFT code, PBE single point (45 atoms, 12 k-points, spin-polarised): 56 s on 4 vCPUs (Intel Xeon)"}, {"method": "PBEsol", "program": "our DFT code", "values": {"formation energy": -1.116}, "minus_measured": {"formation energy": -0.067}, "vCPU_hours": 0.44, "longest_run": "Our DFT code, PBEsol single point (45 atoms, 12 k-points, spin-polarised): 57 s on 4 vCPUs (Intel Xeon)"}, {"method": "PBEsol", "program": "VASP 6.6.1", "values": {"formation energy": -1.125}, "minus_measured": {"formation energy": -0.076}}, {"method": "revPBE", "program": "our DFT code", "caution": "Some of these results are doubtful; see the notes after them.", "values": {"formation energy": -0.882}, "minus_measured": {"formation energy": 0.167}, "vCPU_hours": 0.83, "longest_run": "Our DFT code, revPBE relaxation (45 atoms, 12 k-points, 11 steps): 78 s on 16 vCPUs (Intel Xeon)", "notes_on_the_results": {"notes": ["Its relaxation moved far from the starting structure, so its bonding may differ from the real crystal's."]}}, {"method": "RPBE", "program": "our DFT code", "values": {"formation energy": -0.885}, "minus_measured": {"formation energy": 0.164}, "vCPU_hours": 0.45, "longest_run": "Our DFT code, RPBE single point (45 atoms, 12 k-points, spin-polarised): 58 s on 4 vCPUs (Intel Xeon)"}], "GGAs with dispersion forces": [{"method": "BEEF-vdW", "program": "VASP 6.6.1", "values": {"formation energy": -1.018}, "minus_measured": {"formation energy": 0.031}}, {"method": "optB86b-vdW", "program": "VASP 6.6.1", "values": {"formation energy": -1.155}, "minus_measured": {"formation energy": -0.106}}, {"method": "optB88-vdW", "program": "VASP 6.6.1", "values": {"formation energy": -1.155}, "minus_measured": {"formation energy": -0.106}}, {"method": "PBE+D3", "program": "our DFT code", "values": {"formation energy": -1.086}, "minus_measured": {"formation energy": -0.037}, "vCPU_hours": 0.4, "longest_run": "Our DFT code, PBE+D3 single point (45 atoms, 12 k-points, spin-polarised): 56 s on 4 vCPUs (Intel Xeon)"}, {"method": "rev-vdW-DF2", "program": "VASP 6.6.1", "values": {"formation energy": -1.122}, "minus_measured": {"formation energy": -0.073}}, {"method": "revPBE+D3", "program": "our DFT code", "values": {"formation energy": -1.022}, "minus_measured": {"formation energy": 0.027}, "vCPU_hours": 0.46, "longest_run": "Our DFT code, revPBE+D3 single point (45 atoms, 12 k-points, spin-polarised): 57 s on 4 vCPUs (Intel Xeon)"}, {"method": "rVV10", "program": "VASP 6.6.1", "values": {"formation energy": -1.115}, "minus_measured": {"formation energy": -0.066}}, {"method": "vdW-DF-cx", "program": "VASP 6.6.1", "values": {"formation energy": -1.128}, "minus_measured": {"formation energy": -0.079}}, {"method": "vdW-DF2", "program": "VASP 6.6.1", "values": {"formation energy": -1.048}, "minus_measured": {"formation energy": 0.001}}, {"method": "vdW-DF3-opt2", "program": "VASP 6.6.1", "values": {"formation energy": -1.159}, "minus_measured": {"formation energy": -0.11}}, {"method": "BEEF-vdW, with its ensemble's spread", "program": "VASP 6.6.1", "relaxed_again_from": "r²SCAN", "uncertainty_of_the_calculation": {"formation energy": 0.11}, "values": {"formation energy": -1.018}, "minus_measured": {"formation energy": 0.031}}], "meta-GGAs": [{"method": "LAK", "program": "VASP 6.6.1", "values": {"formation energy": -1.098}, "minus_measured": {"formation energy": -0.049}}, {"method": "MS2", "program": "VASP 6.6.1", "values": {"formation energy": -0.995}, "minus_measured": {"formation energy": 0.054}}, {"method": "revTPSS", "program": "VASP 6.6.1", "notes": ["In our tests this functional took one or more elements, which it isn't run on, to energies that seem too low by over 0.1 eV per atom. A compound could do the same."], "values": {"formation energy": -0.959}, "minus_measured": {"formation energy": 0.09}}, {"method": "r²SCAN", "program": "our DFT code", "values": {"formation energy": -1.072, "cohesive energy": 3.87}, "minus_measured": {"formation energy": -0.023, "cohesive energy": 0.13}, "vCPU_hours": 0.58, "longest_run": "Our DFT code, r²SCAN single point with band energies (45 atoms, 12 k-points, bands at 28 k-points): 55 s on 16 vCPUs (AMD EPYC)"}, {"method": "r²SCAN", "program": "VASP 6.6.1", "values": {"formation energy": -1.071, "cohesive energy": 3.85}, "minus_measured": {"formation energy": -0.022, "cohesive energy": 0.11}}, {"method": "r²SCAN", "program": "ABINIT 10.8.3", "notes": ["With this program's PAW files, the formation energies of some oxides, nitrides and fluorides lay 0.04 to 0.07 eV per atom from another program's in tests."], "values": {"formation energy": -1.076}, "minus_measured": {"formation energy": -0.027}}, {"method": "r²SCAN+D3", "program": "our DFT code", "values": {"formation energy": -1.113}, "minus_measured": {"formation energy": -0.064}, "vCPU_hours": 0.41, "longest_run": "Our DFT code, r²SCAN+D3 single point (45 atoms, 48 k-points): 33 s on 16 vCPUs (Intel Xeon)"}, {"method": "r²SCAN+D4", "program": "our DFT code", "values": {"formation energy": -1.106}, "minus_measured": {"formation energy": -0.057}, "vCPU_hours": 0.5, "longest_run": "Our DFT code, r²SCAN+D4 single point with band energies (45 atoms, 12 k-points, bands at 16 k-points): 29 s on 16 vCPUs (AMD EPYC)"}, {"method": "r²SCAN+rVV10", "program": "our DFT code", "values": {"formation energy": -1.139, "cohesive energy": 3.96}, "minus_measured": {"formation energy": -0.09, "cohesive energy": 0.22}, "vCPU_hours": 0.52, "longest_run": "Our DFT code, r²SCAN+rVV10 single point with band energies (45 atoms, 12 k-points, bands at 16 k-points): 39 s on 16 vCPUs (Intel Xeon)"}, {"method": "SCAN", "program": "VASP 6.6.1", "values": {"formation energy": -1.084}, "minus_measured": {"formation energy": -0.035}}], "hybrid functionals": [{"method": "B3LYP", "program": "our DFT code", "values": {"formation energy": -0.956}, "minus_measured": {"formation energy": 0.093}, "vCPU_hours": 1.3, "longest_run": "Our DFT code, B3LYP relaxation (45 atoms, 9 k-points, 7 steps): 1.8 min on 16 vCPUs (AMD EPYC)"}, {"method": "HSE06", "program": "our DFT code", "values": {"formation energy": -0.981}, "minus_measured": {"formation energy": 0.068}, "vCPU_hours": 1.3, "longest_run": "Our DFT code, HSE06 relaxation (45 atoms, 9 k-points, 6 steps): 2.2 min on 16 vCPUs (Intel Xeon)"}, {"method": "HSE06", "program": "VASP 6.6.1", "values": {"formation energy": -0.99}, "minus_measured": {"formation energy": 0.059}}, {"method": "HSE06+D3", "program": "our DFT code", "values": {"formation energy": -1.078}, "minus_measured": {"formation energy": -0.029}, "vCPU_hours": 1.2, "longest_run": "Our DFT code, HSE06+D3 relaxation (45 atoms, 9 k-points, 7 steps): 84 s on 16 vCPUs (AMD EPYC)"}, {"method": "HSEsol", "program": "our DFT code", "values": {"formation energy": -1.069}, "minus_measured": {"formation energy": -0.02}, "vCPU_hours": 5.9, "longest_run": "Our DFT code, HSEsol relaxation (45 atoms, 9 k-points, 7 steps): 17 min on 16 vCPUs (AMD EPYC)"}, {"method": "PBE0", "program": "our DFT code", "values": {"formation energy": -0.986}, "minus_measured": {"formation energy": 0.063}, "vCPU_hours": 2.6, "longest_run": "Our DFT code, PBE0 single point with band energies (45 atoms, 9 k-points, bands at 1 k-point): 3.9 min on 16 vCPUs (Intel Xeon)"}, {"method": "r²SCAN0", "program": "our DFT code", "values": {"formation energy": -1.025}, "minus_measured": {"formation energy": 0.024}, "vCPU_hours": 1.3, "longest_run": "Our DFT code, r²SCAN0 single point with band energies (45 atoms, 9 k-points, bands at 1 k-point): 88 s on 16 vCPUs (Intel Xeon)"}, {"method": "r²SCANh", "program": "our DFT code", "values": {"formation energy": -1.053}, "minus_measured": {"formation energy": -0.004}, "vCPU_hours": 1.1, "longest_run": "Our DFT code, r²SCANh relaxation (45 atoms, 9 k-points, 5 steps): 57 s on 16 vCPUs (AMD EPYC)"}], "quantum Monte Carlo and coupled clusters": [{"method": "diffusion Monte Carlo", "program": "QMCPACK 4.4.0; Quantum ESPRESSO 7.5", "structure_from": "r²SCAN", "uncertainty_of_the_calculation": {"cohesive energy": 0.07}, "values": {"cohesive energy": 3.64}, "minus_measured": {"cohesive energy": -0.1}, "notes_on_the_results": {"notes": ["This set-up makes bonds among N, O and F atoms too weak, so the cohesive energy of CsNO₃ may be up to 0.14 eV per atom too low, beyond its error."]}}]}, "without_a_value": [{"methods": ["AM05 in VASP"], "why": "It ran, and gave no value of this that we count. Its report says: Elemental O couldn't be calculated in AM05, so there is no formation energy."}, {"methods": ["r²SCAN-L in VASP"], "why": "Our set-up doesn't run it."}, {"methods": ["OFR2 in VASP"], "why": "Our set-up doesn't run it."}, {"methods": ["AFQMC on cohesion, on r²SCAN in our DFT code"], "why": "Our set-up doesn't run it: Its cell has over 96 electrons to be walked, which is too many for the memory that a run is given here, in the larger basis that a cohesive energy needs."}, {"methods": ["the RPA on formation and cohesion, on r²SCAN in our DFT code"], "why": "Our set-up doesn't run it: For the cell of this crystal, with 45 atoms in 790 Å³, one of the RPA's runs could outlast the 20 hours on 32 vCPUs that a run is given here. The time also goes by a cell's electrons and its symmetry."}]}